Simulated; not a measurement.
{"formula": "Ni3(BO3)2", "space_group": "Pnnm", "property": "magnetic order and moments", "units": {}, "notes": ["A real order can be non-collinear, or repeat over a longer distance than any of the few arrangements that are calculated.", "A calculated order is given here only by its sort, so an antiferromagnetic one may have another pattern than the measured one.", "The measured volume is a single paper's, mostly at room temperature, and other papers' can differ from it by 1 or 2%.", "The starting structure is a measured one from the Crystallography Open Database, with 22 atoms in the primitive cell.", "The ground states with a U are in r²SCAN+U (U = 2.4 eV on Ni) and PBE+U (U = 6.2 eV on Ni).", "Each ground state has the lowest of a few collinear magnetic orders, which needn't be the real crystal's.", "A method without structure_from relaxed the crystal itself. Its time sums all of its runs on this crystal, with any search of magnetic orders. A method with structure_from starts from that ground state, whose runs its time leaves out, and so does one with relaxed_again_from, which then relaxes the crystal by its own method. Runs on elements and free atoms, which many crystals share, are mostly left out too. Machines differ, so like runs' times can differ severalfold. K-points are counted before symmetry."], "caution": "Some of these results are doubtful; see the notes after them.", "measured": [{"quantity": "magnetic order", "value": "antiferromagnetic", "conditions": "at 6 K, by neutron diffraction, on a powder", "source": "quoted by Pisarev et al., arXiv:1509.00344, 2015"}], "calculated": {"the local density approximation": [{"method": "LDA, among collinear orders", "program": "dft", "values": {"magnetic order": "antiferromagnetic"}, "volume_above_measured_percent": -6.2, "vCPU_hours": 5.5, "longest_run": "LDA relaxation (44 atoms, 48 k-points, spin-polarised, 9 steps): 3.5 min on 16 vCPUs (Intel Xeon)"}], "GGAs": [{"method": "BLYP, among collinear orders", "program": "dft", "values": {"magnetic order": "antiferromagnetic"}, "volume_above_measured_percent": 6.3, "vCPU_hours": 4.3, "longest_run": "BLYP relaxation (44 atoms, 96 k-points, spin-polarised, 6 steps): 3.8 min on 16 vCPUs (Intel Xeon)"}, {"method": "PBE, among collinear orders", "program": "dft", "values": {"magnetic order": "antiferromagnetic"}, "volume_above_measured_percent": 2.4, "vCPU_hours": 4.5, "longest_run": "PBE relaxation (44 atoms, 120 k-points, spin-polarised, 5 steps): 4.6 min on 16 vCPUs (AMD EPYC)"}, {"method": "PBEsol, among collinear orders", "program": "dft", "values": {"magnetic order": "antiferromagnetic"}, "volume_above_measured_percent": -2.4, "vCPU_hours": 4.2, "longest_run": "PBEsol single point with band energies (44 atoms, 120 k-points, bands at 115 k-points, spin-polarised): 3.5 min on 16 vCPUs (Intel Xeon)"}, {"method": "revPBE, among collinear orders", "program": "dft", "values": {"magnetic order": "antiferromagnetic"}, "volume_above_measured_percent": 5.2, "vCPU_hours": 4.9, "longest_run": "revPBE relaxation (44 atoms, 96 k-points, spin-polarised, 6 steps): 3.4 min on 16 vCPUs (AMD EPYC)"}, {"method": "RPBE, among collinear orders", "program": "dft", "values": {"magnetic order": "antiferromagnetic"}, "volume_above_measured_percent": 6.3, "vCPU_hours": 3.7, "longest_run": "RPBE single point (44 atoms, 36 k-points, spin-polarised, light settings): 3.0 min on 4 vCPUs (Intel Xeon)"}], "GGAs with dispersion forces": [{"method": "PBE+D3, among collinear orders", "program": "dft", "caution": "Some of these results are doubtful; see the notes after them.", "values": {"magnetic order": "antiferromagnetic"}, "volume_above_measured_percent": 0.5, "vCPU_hours": 3.8, "longest_run": "PBE+D3 single point (44 atoms, 36 k-points, spin-polarised, light settings): 2.4 min on 4 vCPUs (AMD EPYC)"}, {"method": "revPBE+D3, among collinear orders", "program": "dft", "caution": "Some of these results are doubtful; see the notes after them.", "values": {"magnetic order": "antiferromagnetic"}, "volume_above_measured_percent": 1.1, "vCPU_hours": 4.0, "longest_run": "revPBE+D3 single point (44 atoms, 36 k-points, spin-polarised, light settings): 3.0 min on 4 vCPUs (Intel Xeon)"}], "meta-GGAs": [{"method": "r²SCAN+D3, among collinear orders", "program": "dft", "caution": "Some of these results are doubtful; see the notes after them.", "values": {"magnetic order": "antiferromagnetic"}, "volume_above_measured_percent": -1.2, "vCPU_hours": 4.4, "longest_run": "r²SCAN+D3 relaxation (44 atoms, 120 k-points, spin-polarised, 4 steps): 2.0 min on 16 vCPUs (AMD EPYC)"}, {"method": "r²SCAN+D4, among collinear orders", "program": "dft", "values": {"magnetic order": "antiferromagnetic"}, "volume_above_measured_percent": -0.6, "vCPU_hours": 4.1, "longest_run": "r²SCAN+D4 relaxation (44 atoms, 120 k-points, spin-polarised, 7 steps): 3.3 min on 16 vCPUs (AMD EPYC)"}, {"method": "r²SCAN+rVV10, among collinear orders", "program": "dft", "values": {"magnetic order": "antiferromagnetic"}, "volume_above_measured_percent": -1.4, "vCPU_hours": 5.2, "longest_run": "r²SCAN+rVV10 relaxation (44 atoms, 120 k-points, spin-polarised, 4 steps): 3.6 min on 16 vCPUs (AMD EPYC)"}, {"method": "r²SCAN, among collinear orders", "program": "dft", "values": {"magnetic order": "antiferromagnetic"}, "volume_above_measured_percent": -0.4, "vCPU_hours": 4.2, "longest_run": "r²SCAN relaxation (44 atoms, 120 k-points, spin-polarised, 4 steps): 3.6 min on 16 vCPUs (Intel Xeon)"}], "functionals with a Hubbard U": [{"method": "PBE+U, among collinear orders", "program": "dft", "values": {"magnetic order": "antiferromagnetic"}, "volume_above_measured_percent": 5.1, "vCPU_hours": 2.9, "longest_run": "PBE+U single point (44 atoms, 16 k-points, spin-polarised, light settings): 1.7 min on 4 vCPUs (AMD EPYC)"}, {"method": "r²SCAN+U, among collinear orders", "program": "dft", "values": {"magnetic order": "antiferromagnetic"}, "volume_above_measured_percent": 0.6, "vCPU_hours": 2.3, "H100_GPU_hours": 0.018, "longest_run": "r²SCAN+U single point with band energies (44 atoms, 120 k-points, bands at 40 k-points, spin-polarised): 89 s on 16 vCPUs (AMD EPYC)"}], "hybrid functionals": [{"method": "B3LYP, among a few collinear orders from r²SCAN's search", "program": "dft", "values": {"magnetic order": "antiferromagnetic"}, "volume_above_measured_percent": 3.2, "vCPU_hours": 31, "longest_run": "B3LYP relaxation (44 atoms, 24 k-points, spin-polarised, 6 steps): 20 min on 32 vCPUs (AMD EPYC)"}, {"method": "HSE06+D3, among a few collinear orders from r²SCAN's search", "program": "dft", "caution": "Some of these results are doubtful; see the notes after them.", "values": {"magnetic order": "antiferromagnetic"}, "volume_above_measured_percent": -1.4, "vCPU_hours": 27, "longest_run": "HSE06+D3 relaxation (44 atoms, 24 k-points, spin-polarised, 5 steps): 16 min on 32 vCPUs (AMD EPYC)"}, {"method": "HSE06, among a few collinear orders from r²SCAN's search", "program": "dft", "values": {"magnetic order": "antiferromagnetic"}, "volume_above_measured_percent": 0.3, "vCPU_hours": 35, "longest_run": "HSE06 relaxation (44 atoms, 24 k-points, spin-polarised, 5 steps): 20 min on 32 vCPUs (AMD EPYC)"}, {"method": "HSEsol, among a few collinear orders from r²SCAN's search", "program": "dft", "values": {"magnetic order": "antiferromagnetic"}, "volume_above_measured_percent": -2.9, "vCPU_hours": 28, "longest_run": "HSEsol relaxation (44 atoms, 24 k-points, spin-polarised, 5 steps): 16 min on 32 vCPUs (AMD EPYC)"}, {"method": "PBE0, among a few collinear orders from r²SCAN's search", "program": "dft", "values": {"magnetic order": "antiferromagnetic"}, "volume_above_measured_percent": 0.2, "vCPU_hours": 31, "longest_run": "PBE0 relaxation (44 atoms, 24 k-points, spin-polarised, 5 steps): 18 min on 32 vCPUs (AMD EPYC)"}, {"method": "r²SCAN0, among a few collinear orders from r²SCAN's search", "program": "dft", "values": {"magnetic order": "antiferromagnetic"}, "volume_above_measured_percent": -1.2, "vCPU_hours": 30, "longest_run": "r²SCAN0 relaxation (44 atoms, 24 k-points, spin-polarised, 5 steps): 14 min on 32 vCPUs (AMD EPYC)"}, {"method": "r²SCANh, among a few collinear orders from r²SCAN's search", "program": "dft", "values": {"magnetic order": "antiferromagnetic"}, "volume_above_measured_percent": -0.8, "vCPU_hours": 28, "longest_run": "r²SCANh single point with band energies (44 atoms, 24 k-points, bands at 5 k-points, spin-polarised): 13 min on 32 vCPUs (Intel Xeon)"}]}, "notes_on_the_results": {"notes_on_several_methods": [{"methods": ["PBE+D3, among collinear orders", "revPBE+D3, among collinear orders", "r²SCAN+D3, among collinear orders", "HSE06+D3, among a few collinear orders from r²SCAN's search"], "note": "D3's coefficients change steeply with this crystal's size, which may have given it a false cell, energy, modulus or magnetic order."}]}}